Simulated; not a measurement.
{"formula": "CoP3", "space_group": "Im-3", "property": "magnetic order and moments", "units": {}, "notes": ["The measured volume is a single paper's, mostly at room temperature, and other papers' can differ from it by 1 or 2%.", "The starting structure is a measured one from the Crystallography Open Database, with 16 atoms in the primitive cell.", "The ground states with a U are in PBE+U (U = 3.32 eV on Co).", "A method without structure_from relaxed the crystal itself. Its time sums all of its runs on this crystal, with any search of magnetic orders. A method with structure_from starts from that ground state, whose runs its time leaves out, and so does one with relaxed_again_from, which then relaxes the crystal by its own method. Runs on elements and free atoms, which many crystals share, are mostly left out too. Machines differ, so like runs' times can differ severalfold. K-points are counted before symmetry."], "measured": [{"quantity": "magnetic order", "value": "none", "conditions": "from its diamagnetism", "source": "quoted by Llunell et al., Physical Review B, 1996"}], "calculated": {"the local density approximation": [{"method": "LDA, among collinear orders", "program": "our DFT code", "values": {"magnetic order": "none"}, "volume_above_measured_percent": -4.5, "vCPU_hours": 0.099, "longest_run": "Our DFT code, LDA relaxation (16 atoms, 6×6×6 k-mesh, 5 steps): 15 s on 4 vCPUs (AMD EPYC)"}], "GGAs": [{"method": "AM05, among collinear orders", "program": "VASP 6.6.1", "values": {"magnetic order": "none"}, "volume_above_measured_percent": -3.2}, {"method": "BLYP, among collinear orders", "program": "our DFT code", "values": {"magnetic order": "none"}, "volume_above_measured_percent": 6.8, "vCPU_hours": 0.11, "longest_run": "Our DFT code, BLYP relaxation (16 atoms, 6×6×6 k-mesh, 6 steps): 20 s on 4 vCPUs (AMD EPYC)"}, {"method": "PBE, among collinear orders", "program": "VASP 6.6.1", "values": {"magnetic order": "none"}, "volume_above_measured_percent": 0.6}, {"method": "PBE, among collinear orders", "program": "our DFT code", "values": {"magnetic order": "none"}, "volume_above_measured_percent": 0.5, "vCPU_hours": 0.13, "longest_run": "Our DFT code, PBE relaxation (16 atoms, 6×6×6 k-mesh, 4 steps): 32 s on 4 vCPUs (AMD EPYC)"}, {"method": "PBEsol, among collinear orders", "program": "our DFT code", "values": {"magnetic order": "none"}, "volume_above_measured_percent": -2.7, "vCPU_hours": 0.1, "longest_run": "Our DFT code, PBEsol relaxation (16 atoms, 6×6×6 k-mesh, 5 steps): 16 s on 4 vCPUs (AMD EPYC)"}, {"method": "PBEsol, among collinear orders", "program": "VASP 6.6.1", "values": {"magnetic order": "none"}, "volume_above_measured_percent": -2.7}, {"method": "revPBE, among collinear orders", "program": "our DFT code", "values": {"magnetic order": "none"}, "volume_above_measured_percent": 1.8, "vCPU_hours": 0.11, "longest_run": "Our DFT code, revPBE relaxation (16 atoms, 6×6×6 k-mesh, 5 steps): 18 s on 4 vCPUs (AMD EPYC)"}, {"method": "RPBE, among collinear orders", "program": "our DFT code", "values": {"magnetic order": "none"}, "volume_above_measured_percent": 2.3, "vCPU_hours": 0.1, "longest_run": "Our DFT code, RPBE relaxation (16 atoms, 6×6×6 k-mesh, 5 steps): 16 s on 4 vCPUs (AMD EPYC)"}], "GGAs with dispersion forces": [{"method": "BEEF-vdW, among collinear orders", "program": "VASP 6.6.1", "values": {"magnetic order": "none"}, "volume_above_measured_percent": 1.3}, {"method": "optB86b-vdW, among collinear orders", "program": "VASP 6.6.1", "values": {"magnetic order": "none"}, "volume_above_measured_percent": -0.2}, {"method": "optB88-vdW, among collinear orders", "program": "VASP 6.6.1", "values": {"magnetic order": "none"}, "volume_above_measured_percent": 1.8}, {"method": "PBE+D3, among collinear orders", "program": "our DFT code", "values": {"magnetic order": "none"}, "volume_above_measured_percent": -2.7, "vCPU_hours": 0.18, "longest_run": "Our DFT code, PBE+D3 relaxation (16 atoms, 6×6×6 k-mesh, 5 steps): 39 s on 4 vCPUs (AMD EPYC)"}, {"method": "rev-vdW-DF2, among collinear orders", "program": "VASP 6.6.1", "values": {"magnetic order": "none"}, "volume_above_measured_percent": -0.1}, {"method": "revPBE+D3, among collinear orders", "program": "our DFT code", "values": {"magnetic order": "none"}, "volume_above_measured_percent": -4.6, "vCPU_hours": 0.099, "longest_run": "Our DFT code, revPBE+D3 relaxation (16 atoms, 6×6×6 k-mesh, 5 steps): 16 s on 4 vCPUs (AMD EPYC)"}, {"method": "rVV10, among collinear orders", "program": "VASP 6.6.1", "values": {"magnetic order": "none"}, "volume_above_measured_percent": 3.7}, {"method": "vdW-DF-cx, among collinear orders", "program": "VASP 6.6.1", "values": {"magnetic order": "none"}, "volume_above_measured_percent": -1.5}, {"method": "vdW-DF2, among collinear orders", "program": "VASP 6.6.1", "values": {"magnetic order": "none"}, "volume_above_measured_percent": 10.6}, {"method": "vdW-DF3-opt2, among collinear orders", "program": "VASP 6.6.1", "values": {"magnetic order": "none"}, "volume_above_measured_percent": -0.4}], "meta-GGAs": [{"method": "LAK, among collinear orders", "program": "VASP 6.6.1", "values": {"magnetic order": "none"}, "volume_above_measured_percent": 2.6}, {"method": "MS2, among collinear orders", "program": "VASP 6.6.1", "values": {"magnetic order": "none"}, "volume_above_measured_percent": -0.5}, {"method": "OFR2, among collinear orders", "program": "VASP 6.6.1", "values": {"magnetic order": "none"}, "volume_above_measured_percent": -1.0}, {"method": "revTPSS, among collinear orders", "program": "VASP 6.6.1", "values": {"magnetic order": "none"}, "volume_above_measured_percent": -2.2}, {"method": "r²SCAN+D3, among collinear orders", "program": "our DFT code", "values": {"magnetic order": "none"}, "volume_above_measured_percent": -2.3, "vCPU_hours": 0.19, "longest_run": "Our DFT code, r²SCAN+D3 single point (16 atoms, 6×6×6 k-mesh, spin-polarised, light settings): 20 s on 4 vCPUs (AMD EPYC)"}, {"method": "r²SCAN+D4, among collinear orders", "program": "our DFT code", "values": {"magnetic order": "none"}, "volume_above_measured_percent": -1.8, "vCPU_hours": 0.21, "longest_run": "Our DFT code, r²SCAN+D4 single point (16 atoms, 6×6×6 k-mesh, spin-polarised, light settings): 20 s on 4 vCPUs (AMD EPYC)"}, {"method": "r²SCAN+rVV10, among collinear orders", "program": "our DFT code", "values": {"magnetic order": "none"}, "volume_above_measured_percent": -1.4, "vCPU_hours": 0.29, "longest_run": "Our DFT code, r²SCAN+rVV10 single point (16 atoms, 4×4×4 k-mesh, spin-polarised): 21 s on 4 vCPUs (AMD EPYC)"}, {"method": "r²SCAN, among collinear orders", "program": "our DFT code", "values": {"magnetic order": "none"}, "volume_above_measured_percent": -0.8, "vCPU_hours": 0.27, "longest_run": "Our DFT code, r²SCAN single point with band energies (16 atoms, 6×6×6 k-mesh, bands at 57 k-points): 73 s on 4 vCPUs (AMD EPYC 7571)"}, {"method": "r²SCAN, among collinear orders", "program": "VASP 6.6.1", "values": {"magnetic order": "none"}, "volume_above_measured_percent": -0.9}, {"method": "r²SCAN, among collinear orders", "program": "ABINIT 10.8.3", "values": {"magnetic order": "none"}, "volume_above_measured_percent": -0.4}, {"method": "r²SCAN-L, among collinear orders", "program": "VASP 6.6.1", "values": {"magnetic order": "none"}, "volume_above_measured_percent": 0.7}], "functionals with a Hubbard U": [{"method": "PBE+U, among collinear orders", "program": "our DFT code", "values": {"magnetic order": "none"}, "volume_above_measured_percent": 0.7, "vCPU_hours": 0.14, "longest_run": "Our DFT code, PBE+U relaxation (16 atoms, 6×6×6 k-mesh, 4 steps): 16 s on 4 vCPUs (AMD EPYC)"}], "hybrid functionals": [{"method": "B3LYP, among a few collinear orders from r²SCAN's search", "program": "our DFT code", "values": {"magnetic order": "none"}, "volume_above_measured_percent": 3.2, "vCPU_hours": 2.1, "longest_run": "Our DFT code, B3LYP relaxation (16 atoms, 4×4×4 k-mesh, 5 steps): 3.2 min on 16 vCPUs (AMD EPYC)"}, {"method": "HSE06+D3, among a few collinear orders from r²SCAN's search", "program": "our DFT code", "values": {"magnetic order": "none"}, "volume_above_measured_percent": -5.5, "vCPU_hours": 1.7, "longest_run": "Our DFT code, HSE06+D3 single point (16 atoms, 4×4×4 k-mesh, spin-polarised): 2.1 min on 16 vCPUs (Intel Xeon)"}, {"method": "HSE06, among a few collinear orders from r²SCAN's search", "program": "our DFT code", "values": {"magnetic order": "none"}, "volume_above_measured_percent": -2.1, "vCPU_hours": 1.1, "longest_run": "Our DFT code, HSE06 relaxation (16 atoms, 4×4×4 k-mesh, 4 steps): 76 s on 16 vCPUs (AMD EPYC)"}, {"method": "HSEsol, among a few collinear orders from r²SCAN's search", "program": "our DFT code", "values": {"magnetic order": "none"}, "volume_above_measured_percent": -4.2, "vCPU_hours": 1.5, "longest_run": "Our DFT code, HSEsol single point (16 atoms, 4×4×4 k-mesh, spin-polarised): 2.1 min on 16 vCPUs (Intel Xeon)"}, {"method": "PBE0, among a few collinear orders from r²SCAN's search", "program": "our DFT code", "values": {"magnetic order": "none"}, "volume_above_measured_percent": -2.2, "vCPU_hours": 1.7, "longest_run": "Our DFT code, PBE0 single point (16 atoms, 4×4×4 k-mesh, spin-polarised): 2.1 min on 16 vCPUs (Intel Xeon)"}, {"method": "r²SCAN0, among a few collinear orders from r²SCAN's search", "program": "our DFT code", "values": {"magnetic order": "none"}, "volume_above_measured_percent": -2.5, "vCPU_hours": 2.1, "longest_run": "Our DFT code, r²SCAN0 relaxation (16 atoms, 4×4×4 k-mesh, 4 steps): 2.6 min on 16 vCPUs (Intel Xeon)"}, {"method": "r²SCANh, among a few collinear orders from r²SCAN's search", "program": "our DFT code", "values": {"magnetic order": "none"}, "volume_above_measured_percent": -1.7, "vCPU_hours": 1.8, "longest_run": "Our DFT code, r²SCANh single point (16 atoms, 4×4×4 k-mesh, spin-polarised): 1.7 min on 16 vCPUs (AMD EPYC)"}]}, "without_a_value": [{"methods": ["SCAN in VASP"], "why": "Our set-up doesn't run it."}]}